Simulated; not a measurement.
{"formula": "Ga2O3", "space_group": "C2/m", "property": "cell", "units": {"volume": "Å³ per atom", "a": "Å", "b": "Å", "c": "Å", "β": "degrees"}, "notes": ["The measured volume is a single paper's, mostly at room temperature, and other papers' can differ from it by 1 or 2%.", "A calculated cell leaves out zero-point and thermal expansion, unless its method names them.", "The starting structure is a measured one from the Crystallography Open Database, with 10 atoms in the primitive cell.", "The measured cell has been carried to the calculated one's setting, which needn't be its paper's.", "A method without structure_from relaxed the crystal itself. Its time sums all of its runs on this crystal, with any search of magnetic orders. A method with structure_from starts from that ground state, whose runs its time leaves out, and so does one with relaxed_again_from, which then relaxes the crystal by its own method. Runs on elements and free atoms, which many crystals share, are mostly left out too. Machines differ, so like runs' times can differ severalfold. K-points are counted before symmetry."], "measured": [{"quantity": "volume", "value": 10.44, "conditions": "at 273 K", "source": "Åhman et al., Acta Crystallographica C, 1996; COD 2004987"}, {"quantity": "a", "value": 12.214, "conditions": "at 273 K", "source": "Åhman et al., Acta Crystallographica C, 1996; COD 2004987"}, {"quantity": "b", "value": 3.037, "conditions": "at 273 K", "source": "Åhman et al., Acta Crystallographica C, 1996; COD 2004987"}, {"quantity": "c", "value": 5.798, "conditions": "at 273 K", "source": "Åhman et al., Acta Crystallographica C, 1996; COD 2004987"}, {"quantity": "β", "value": 103.83, "conditions": "at 273 K", "source": "Åhman et al., Acta Crystallographica C, 1996; COD 2004987"}], "calculated": {"learned potentials": [{"method": "MACE-MPA-0 (a learned potential that was trained on PBE), at its own relaxed structure and not DFT's", "program": "UPET 0.3.1; MACE 0.3.16; ASE 3.30", "calculation": "a look by learned potentials", "values": {"volume": 10.93}, "minus_measured": {"volume": 0.49}, "vCPU_hours": 0.4, "longest_run": "The learned potentials MACE-MPA-0, PET-MAD, PET-OMat and PET-OMATPES, relaxation in each (32 atoms): 63 s on 4 vCPUs (AMD EPYC)", "time_is_shared_with": ["PET-MAD", "PET-OMATPES", "PET-OMat"]}, {"method": "PET-MAD (a learned potential that was trained on r²SCAN), at its own relaxed structure and not DFT's", "program": "UPET 0.3.1; MACE 0.3.16; ASE 3.30", "calculation": "a look by learned potentials", "values": {"volume": 10.5}, "minus_measured": {"volume": 0.06}, "vCPU_hours": 0.4, "longest_run": "The learned potentials MACE-MPA-0, PET-MAD, PET-OMat and PET-OMATPES, relaxation in each (32 atoms): 63 s on 4 vCPUs (AMD EPYC)", "time_is_shared_with": ["PET-OMATPES", "PET-OMat", "MACE-MPA-0"]}, {"method": "PET-OMat (a learned potential that was trained on PBE), at its own relaxed structure and not DFT's", "program": "UPET 0.3.1; MACE 0.3.16; ASE 3.30", "calculation": "a look by learned potentials", "values": {"volume": 11.0}, "minus_measured": {"volume": 0.56}, "vCPU_hours": 0.4, "longest_run": "The learned potentials MACE-MPA-0, PET-MAD, PET-OMat and PET-OMATPES, relaxation in each (32 atoms): 63 s on 4 vCPUs (AMD EPYC)", "time_is_shared_with": ["PET-MAD", "PET-OMATPES", "MACE-MPA-0"]}, {"method": "PET-OMATPES (a learned potential that was trained on r²SCAN), at its own relaxed structure and not DFT's", "program": "UPET 0.3.1; MACE 0.3.16; ASE 3.30", "calculation": "a look by learned potentials", "values": {"volume": 10.57}, "minus_measured": {"volume": 0.13}, "vCPU_hours": 0.4, "longest_run": "The learned potentials MACE-MPA-0, PET-MAD, PET-OMat and PET-OMATPES, relaxation in each (32 atoms): 63 s on 4 vCPUs (AMD EPYC)", "time_is_shared_with": ["PET-MAD", "PET-OMat", "MACE-MPA-0"]}], "the local density approximation": [{"method": "LDA", "program": "our DFT code", "values": {"volume": 10.22, "a": 12.135, "b": 3.016, "c": 5.751, "β": 103.75}, "minus_measured": {"volume": -0.22, "a": -0.079, "b": -0.021, "c": -0.047, "β": -0.08}, "volume_above_measured_percent": -2.1, "vCPU_hours": 0.048, "longest_run": "Our DFT code, LDA relaxation (10 atoms, 96 k-points, 6 steps): 15 s on 4 vCPUs (AMD EPYC)"}], "GGAs": [{"method": "AM05", "program": "VASP 6.6.1", "values": {"volume": 10.63, "a": 12.319, "b": 3.053, "c": 5.82, "β": 103.75}, "minus_measured": {"volume": 0.19, "a": 0.105, "b": 0.016, "c": 0.022, "β": -0.08}, "volume_above_measured_percent": 1.8}, {"method": "BLYP", "program": "our DFT code", "values": {"volume": 11.28, "a": 12.594, "b": 3.111, "c": 5.929, "β": 103.71}, "minus_measured": {"volume": 0.84, "a": 0.38, "b": 0.074, "c": 0.131, "β": -0.12}, "volume_above_measured_percent": 8.1, "vCPU_hours": 0.057, "longest_run": "Our DFT code, BLYP relaxation (10 atoms, 96 k-points, 9 steps): 22 s on 4 vCPUs (Intel Xeon)"}, {"method": "PBE", "program": "VASP 6.6.1", "values": {"volume": 10.99, "a": 12.464, "b": 3.087, "c": 5.882, "β": 103.69}, "minus_measured": {"volume": 0.55, "a": 0.25, "b": 0.05, "c": 0.084, "β": -0.14}, "volume_above_measured_percent": 5.3}, {"method": "PBE", "program": "our DFT code", "values": {"volume": 10.96, "a": 12.455, "b": 3.083, "c": 5.877, "β": 103.7}, "minus_measured": {"volume": 0.52, "a": 0.241, "b": 0.046, "c": 0.079, "β": -0.13}, "volume_above_measured_percent": 5.0, "vCPU_hours": 0.066, "longest_run": "Our DFT code, PBE relaxation (10 atoms, 96 k-points, 7 steps): 18 s on 4 vCPUs (Intel Xeon)"}, {"method": "PBEsol", "program": "our DFT code", "values": {"volume": 10.56, "a": 12.278, "b": 3.047, "c": 5.811, "β": 103.72}, "minus_measured": {"volume": 0.12, "a": 0.064, "b": 0.01, "c": 0.013, "β": -0.11}, "volume_above_measured_percent": 1.1, "vCPU_hours": 0.049, "longest_run": "Our DFT code, PBEsol relaxation (10 atoms, 96 k-points, 6 steps): 17 s on 4 vCPUs (AMD EPYC)"}, {"method": "PBEsol", "program": "VASP 6.6.1", "values": {"volume": 10.6, "a": 12.294, "b": 3.052, "c": 5.819, "β": 103.76}, "minus_measured": {"volume": 0.16, "a": 0.08, "b": 0.015, "c": 0.021, "β": -0.07}, "volume_above_measured_percent": 1.5}, {"method": "revPBE", "program": "our DFT code", "values": {"volume": 11.19, "a": 12.56, "b": 3.102, "c": 5.914, "β": 103.68}, "minus_measured": {"volume": 0.75, "a": 0.346, "b": 0.065, "c": 0.116, "β": -0.15}, "volume_above_measured_percent": 7.2, "vCPU_hours": 0.1, "longest_run": "Our DFT code, revPBE single point with band energies (10 atoms, 96 k-points, bands at 179 k-points): 30 s on 4 vCPUs (Intel Xeon)"}, {"method": "RPBE", "program": "our DFT code", "values": {"volume": 11.28, "a": 12.599, "b": 3.108, "c": 5.928, "β": 103.68}, "minus_measured": {"volume": 0.84, "a": 0.385, "b": 0.071, "c": 0.13, "β": -0.15}, "volume_above_measured_percent": 8.0, "vCPU_hours": 0.072, "longest_run": "Our DFT code, RPBE relaxation (10 atoms, 96 k-points, 9 steps): 28 s on 4 vCPUs (AMD EPYC)"}, {"method": "PBEsol, at 300 K with vibrations, on the crystal relaxed again in that", "program": "Our DFT code; the learned potential PET-OMAD; the learned potential PET-MAD; the learned potential PET-OMat", "relaxed_again_from": "r²SCAN", "calculation": "quasi-harmonic phonons", "notes": ["Learned potentials only chose its wavevectors and screened its stability."], "values": {"volume": 10.66}, "details": {"volume": "and 10.56 without them"}, "minus_measured": {"volume": 0.22}, "vCPU_hours": 67, "longest_run": "Our DFT code, PBEsol single point (40 atoms, 60 k-points): 98 s on 16 vCPUs (Intel Xeon)"}], "GGAs with dispersion forces": [{"method": "BEEF-vdW", "program": "VASP 6.6.1", "values": {"volume": 11.1, "a": 12.509, "b": 3.097, "c": 5.897, "β": 103.67}, "minus_measured": {"volume": 0.66, "a": 0.295, "b": 0.06, "c": 0.099, "β": -0.16}, "volume_above_measured_percent": 6.3}, {"method": "optB86b-vdW", "program": "VASP 6.6.1", "values": {"volume": 10.75, "a": 12.342, "b": 3.067, "c": 5.849, "β": 103.77}, "minus_measured": {"volume": 0.31, "a": 0.128, "b": 0.03, "c": 0.051, "β": -0.06}, "volume_above_measured_percent": 3.0}, {"method": "optB88-vdW", "program": "VASP 6.6.1", "values": {"volume": 10.85, "a": 12.386, "b": 3.077, "c": 5.864, "β": 103.73}, "minus_measured": {"volume": 0.41, "a": 0.172, "b": 0.04, "c": 0.066, "β": -0.1}, "volume_above_measured_percent": 3.9}, {"method": "PBE+D3", "program": "our DFT code", "values": {"volume": 10.76, "a": 12.353, "b": 3.067, "c": 5.848, "β": 103.69}, "minus_measured": {"volume": 0.32, "a": 0.139, "b": 0.03, "c": 0.05, "β": -0.14}, "volume_above_measured_percent": 3.1, "vCPU_hours": 0.07, "longest_run": "Our DFT code, PBE+D3 relaxation (10 atoms, 96 k-points, 7 steps): 19 s on 4 vCPUs (Intel Xeon)"}, {"method": "rev-vdW-DF2", "program": "VASP 6.6.1", "values": {"volume": 10.79, "a": 12.36, "b": 3.071, "c": 5.854, "β": 103.77}, "minus_measured": {"volume": 0.35, "a": 0.146, "b": 0.034, "c": 0.056, "β": -0.06}, "volume_above_measured_percent": 3.4}, {"method": "revPBE+D3", "program": "our DFT code", "values": {"volume": 10.78, "a": 12.353, "b": 3.068, "c": 5.855, "β": 103.68}, "minus_measured": {"volume": 0.34, "a": 0.139, "b": 0.031, "c": 0.057, "β": -0.15}, "volume_above_measured_percent": 3.3, "vCPU_hours": 0.096, "longest_run": "Our DFT code, revPBE+D3 relaxation (10 atoms, 96 k-points, 7 steps): 60 s on 4 vCPUs (Intel Xeon)"}, {"method": "rVV10", "program": "VASP 6.6.1", "values": {"volume": 11.1, "a": 12.475, "b": 3.101, "c": 5.904, "β": 103.71}, "minus_measured": {"volume": 0.66, "a": 0.261, "b": 0.064, "c": 0.106, "β": -0.12}, "volume_above_measured_percent": 6.3}, {"method": "vdW-DF-cx", "program": "VASP 6.6.1", "values": {"volume": 10.65, "a": 12.299, "b": 3.058, "c": 5.832, "β": 103.77}, "minus_measured": {"volume": 0.21, "a": 0.085, "b": 0.021, "c": 0.034, "β": -0.06}, "volume_above_measured_percent": 2.0}, {"method": "vdW-DF2", "program": "VASP 6.6.1", "values": {"volume": 11.54, "a": 12.672, "b": 3.139, "c": 5.972, "β": 103.62}, "minus_measured": {"volume": 1.1, "a": 0.458, "b": 0.102, "c": 0.174, "β": -0.21}, "volume_above_measured_percent": 10.5}, {"method": "vdW-DF3-opt2", "program": "VASP 6.6.1", "values": {"volume": 10.75, "a": 12.34, "b": 3.067, "c": 5.846, "β": 103.76}, "minus_measured": {"volume": 0.31, "a": 0.126, "b": 0.03, "c": 0.048, "β": -0.07}, "volume_above_measured_percent": 2.9}], "meta-GGAs": [{"method": "LAK", "program": "VASP 6.6.1", "values": {"volume": 10.82, "a": 12.371, "b": 3.074, "c": 5.859, "β": 103.79}, "minus_measured": {"volume": 0.38, "a": 0.157, "b": 0.037, "c": 0.061, "β": -0.04}, "volume_above_measured_percent": 3.6}, {"method": "MS2", "program": "VASP 6.6.1", "values": {"volume": 10.58, "a": 12.277, "b": 3.049, "c": 5.82, "β": 103.76}, "minus_measured": {"volume": 0.14, "a": 0.063, "b": 0.012, "c": 0.022, "β": -0.07}, "volume_above_measured_percent": 1.3}, {"method": "revTPSS", "program": "VASP 6.6.1", "values": {"volume": 10.74, "a": 12.32, "b": 3.066, "c": 5.854, "β": 103.81}, "minus_measured": {"volume": 0.3, "a": 0.106, "b": 0.029, "c": 0.056, "β": -0.02}, "volume_above_measured_percent": 2.8}, {"method": "r²SCAN", "program": "our DFT code", "values": {"volume": 10.5, "a": 12.257, "b": 3.039, "c": 5.808, "β": 103.8}, "minus_measured": {"volume": 0.06, "a": 0.043, "b": 0.002, "c": 0.01, "β": -0.03}, "volume_above_measured_percent": 0.6, "vCPU_hours": 0.07, "longest_run": "Our DFT code, r²SCAN relaxation (10 atoms, 96 k-points, 6 steps): 18 s on 4 vCPUs (Intel Xeon)"}, {"method": "r²SCAN", "program": "VASP 6.6.1", "values": {"volume": 10.56, "a": 12.276, "b": 3.045, "c": 5.817, "β": 103.77}, "minus_measured": {"volume": 0.12, "a": 0.062, "b": 0.008, "c": 0.019, "β": -0.06}, "volume_above_measured_percent": 1.1}, {"method": "r²SCAN", "program": "ABINIT 10.8.3", "values": {"volume": 10.53, "a": 12.264, "b": 3.043, "c": 5.81, "β": 103.78}, "minus_measured": {"volume": 0.09, "a": 0.05, "b": 0.006, "c": 0.012, "β": -0.05}, "volume_above_measured_percent": 0.8}, {"method": "r²SCAN+D3", "program": "our DFT code", "values": {"volume": 10.42, "a": 12.212, "b": 3.032, "c": 5.796, "β": 103.8}, "minus_measured": {"volume": -0.02, "a": -0.002, "b": -0.005, "c": -0.002, "β": -0.03}, "volume_above_measured_percent": -0.2, "vCPU_hours": 0.096, "longest_run": "Our DFT code, r²SCAN+D3 relaxation (10 atoms, 96 k-points, 6 steps): 21 s on 4 vCPUs (AMD EPYC)"}, {"method": "r²SCAN+D4", "program": "our DFT code", "values": {"volume": 10.41, "a": 12.204, "b": 3.031, "c": 5.795, "β": 103.82}, "minus_measured": {"volume": -0.03, "a": -0.01, "b": -0.006, "c": -0.003, "β": -0.01}, "volume_above_measured_percent": -0.3, "vCPU_hours": 0.12, "longest_run": "Our DFT code, r²SCAN+D4 single point with band energies (10 atoms, 96 k-points, bands at 179 k-points): 40 s on 4 vCPUs (Intel Xeon)"}, {"method": "r²SCAN+rVV10", "program": "our DFT code", "values": {"volume": 10.42, "a": 12.205, "b": 3.033, "c": 5.797, "β": 103.82}, "minus_measured": {"volume": -0.02, "a": -0.009, "b": -0.004, "c": -0.001, "β": -0.01}, "volume_above_measured_percent": -0.2, "vCPU_hours": 0.2, "longest_run": "Our DFT code, r²SCAN+rVV10 single point (10 atoms, 96 k-points, spin-polarised): 20 s on 4 vCPUs (AMD EPYC)"}, {"method": "SCAN", "program": "VASP 6.6.1", "values": {"volume": 10.51, "a": 12.25, "b": 3.041, "c": 5.809, "β": 103.74}, "minus_measured": {"volume": 0.07, "a": 0.036, "b": 0.004, "c": 0.011, "β": -0.09}, "volume_above_measured_percent": 0.7}, {"method": "r²SCAN, at 300 K with vibrations", "program": "Our DFT code; the learned potential PET-OMAD; the learned potential PET-MAD; the learned potential PET-OMat", "structure_from": "r²SCAN", "calculation": "quasi-harmonic phonons", "notes": ["Learned potentials only chose its wavevectors and screened its stability."], "values": {"volume": 10.6}, "details": {"volume": "and 10.50 without them"}, "minus_measured": {"volume": 0.16}, "vCPU_hours": 94, "longest_run": "Our DFT code, r²SCAN single point (40 atoms, 48 k-points): 87 s on 16 vCPUs (Intel Xeon)"}], "hybrid functionals": [{"method": "B3LYP", "program": "our DFT code", "values": {"volume": 10.81, "a": 12.402, "b": 3.068, "c": 5.852, "β": 103.81}, "minus_measured": {"volume": 0.37, "a": 0.188, "b": 0.031, "c": 0.054, "β": -0.02}, "volume_above_measured_percent": 3.5, "vCPU_hours": 13, "H100_GPU_hours": 0.00065, "longest_run": "Our DFT code, B3LYP single point with band energies (10 atoms, 96 k-points, bands at 2 k-points): 46 min on 16 vCPUs (Intel Xeon)"}, {"method": "HSE06", "program": "our DFT code", "values": {"volume": 10.53, "a": 12.278, "b": 3.042, "c": 5.809, "β": 103.83}, "minus_measured": {"volume": 0.09, "a": 0.064, "b": 0.005, "c": 0.011, "β": 0.0}, "volume_above_measured_percent": 0.9, "vCPU_hours": 0.44, "longest_run": "Our DFT code, HSE06 relaxation (10 atoms, 36 k-points, 5 steps): 53 s on 16 vCPUs (AMD EPYC)"}, {"method": "HSE06", "program": "VASP 6.6.1", "values": {"volume": 10.58, "a": 12.294, "b": 3.047, "c": 5.814, "β": 103.78}, "minus_measured": {"volume": 0.14, "a": 0.08, "b": 0.01, "c": 0.016, "β": -0.05}, "volume_above_measured_percent": 1.3}, {"method": "HSE06+D3", "program": "our DFT code", "values": {"volume": 10.33, "a": 12.171, "b": 3.024, "c": 5.779, "β": 103.82}, "minus_measured": {"volume": -0.11, "a": -0.043, "b": -0.013, "c": -0.019, "β": -0.01}, "volume_above_measured_percent": -1.1, "vCPU_hours": 0.6, "longest_run": "Our DFT code, HSE06 single point with band energies (10 atoms, 72 k-points, bands at 2 k-points): 45 s on 16 vCPUs (Intel Xeon)"}, {"method": "HSEsol", "program": "our DFT code", "values": {"volume": 10.27, "a": 12.163, "b": 3.018, "c": 5.762, "β": 103.82}, "minus_measured": {"volume": -0.17, "a": -0.051, "b": -0.019, "c": -0.036, "β": -0.01}, "volume_above_measured_percent": -1.7, "vCPU_hours": 0.5, "longest_run": "Our DFT code, HSEsol relaxation (10 atoms, 36 k-points, 5 steps): 66 s on 16 vCPUs (AMD EPYC)"}, {"method": "PBE0", "program": "our DFT code", "values": {"volume": 10.52, "a": 12.273, "b": 3.041, "c": 5.807, "β": 103.82}, "minus_measured": {"volume": 0.08, "a": 0.059, "b": 0.004, "c": 0.009, "β": -0.01}, "volume_above_measured_percent": 0.8, "vCPU_hours": 0.47, "longest_run": "Our DFT code, PBE0 relaxation (10 atoms, 36 k-points, 5 steps): 47 s on 16 vCPUs (Intel Xeon)"}, {"method": "r²SCAN0", "program": "our DFT code", "values": {"volume": 10.28, "a": 12.168, "b": 3.017, "c": 5.77, "β": 103.87}, "minus_measured": {"volume": -0.16, "a": -0.046, "b": -0.02, "c": -0.028, "β": 0.04}, "volume_above_measured_percent": -1.5, "vCPU_hours": 0.68, "longest_run": "Our DFT code, r²SCAN0 relaxation (10 atoms, 36 k-points, 5 steps): 1.8 min on 16 vCPUs (AMD EPYC)"}, {"method": "r²SCANh", "program": "our DFT code", "values": {"volume": 10.41, "a": 12.218, "b": 3.029, "c": 5.793, "β": 103.82}, "minus_measured": {"volume": -0.03, "a": 0.004, "b": -0.008, "c": -0.005, "β": -0.01}, "volume_above_measured_percent": -0.3, "vCPU_hours": 0.55, "longest_run": "Our DFT code, r²SCANh single point with band energies (10 atoms, 72 k-points, bands at 2 k-points): 52 s on 16 vCPUs (Intel Xeon)"}]}, "without_a_value": [{"methods": ["r²SCAN-L in VASP"], "why": "Our set-up doesn't run it."}, {"methods": ["OFR2 in VASP"], "why": "Our set-up doesn't run it."}, {"methods": ["AFQMC on the volume, on r²SCAN in our DFT code"], "why": "Our set-up doesn't run it: Its primitive cell has 88 electrons to be walked, so only one primitive cell fits within the 168 for which a run is given memory here. That leaves a repeat of at most 3.03 Å along one axis, where AFQMC needs 3.29 Å here, or 1.5 times the cube root of the volume per atom."}]}